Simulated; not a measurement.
{"formula": "FeSO4·H2O", "space_group": "C2/c", "property": "thermal expansion", "units": {"linear thermal expansion": "10⁻⁶/K"}, "notes": ["The starting structure is a measured one from the Crystallography Open Database, with 18 atoms in the primitive cell.", "The ground states with a U are in r²SCAN+U (U = 2.5 eV on Fe).", "Each ground state has the lowest of a few collinear magnetic orders, which needn't be the real crystal's.", "A method without structure_from relaxed the crystal itself. Its time sums all of its runs on this crystal, with any search of magnetic orders. A method with structure_from starts from that ground state, whose runs its time leaves out, and so does one with relaxed_again_from, which then relaxes the crystal by its own method. Runs on elements and free atoms, which many crystals share, are mostly left out too. Machines differ, so like runs' times can differ severalfold. K-points are counted before symmetry."], "measured": [{"quantity": "linear thermal expansion", "value": 15.5, "conditions": "give or take 1.6, at 293 K, by x-ray diffraction, on a single crystal", "source": "Wildner et al., IUCrJ, 2022"}], "calculated": {"learned potentials": [{"method": "PET-OMat, quasi-harmonic to first order, on a structure that the potential relaxed and DFT didn't, at 300 K", "program": "the learned potential PET-OMat", "relaxed_again_from": "r²SCAN+U", "calculation": "quasi-harmonic phonons in a learned potential", "qualified_as": {"linear thermal expansion": "a mean over directions"}, "notes": ["This first-order formula was chosen here over the full quasi-harmonic one because it matched measured expansions better, and this crystal may have been among those compared."], "values": {"linear thermal expansion": 11.1}, "minus_measured": {"linear thermal expansion": -4.4}, "vCPU_hours": 0.083, "longest_run": "The learned potential PET-OMat, relaxation, and quasi-harmonic phonons in supercells (18-atom unit cell): 65 s on 4 vCPUs (AMD EPYC)"}], "GGAs": [{"method": "PBEsol, quasi-harmonic to first order, at 300 K, on the crystal relaxed again in that", "program": "The DFT code; the learned potential PET-OMat", "relaxed_again_from": "r²SCAN+U", "calculation": "quasi-harmonic phonons", "magnetic_order_of_its_ground_state": "antiferromagnetic", "qualified_as": {"linear thermal expansion": "a mean over directions"}, "notes": ["Learned potentials only chose its wavevectors and screened its stability.", "This first-order formula was chosen here over the full quasi-harmonic one because it matched measured expansions better, and this crystal may have been among those compared."], "values": {"linear thermal expansion": 11.6}, "minus_measured": {"linear thermal expansion": -3.9}, "vCPU_hours": 19, "longest_run": "PBEsol single point (36 atoms, 90 k-points, spin-polarised): 2.7 min on 16 vCPUs (Intel Xeon)"}], "functionals with a Hubbard U": [{"method": "r²SCAN+U, quasi-harmonic to first order, at 300 K", "program": "The DFT code; the learned potential PET-OMat", "structure_from": "r²SCAN+U", "calculation": "quasi-harmonic phonons", "magnetic_order_of_its_ground_state": "antiferromagnetic", "qualified_as": {"linear thermal expansion": "a mean over directions"}, "notes": ["Learned potentials only chose its wavevectors and screened its stability.", "This first-order formula was chosen here over the full quasi-harmonic one because it matched measured expansions better, and this crystal may have been among those compared."], "caution": "Some of these results are doubtful; see the notes after them.", "values": {"linear thermal expansion": 8.98}, "minus_measured": {"linear thermal expansion": -6.52}, "vCPU_hours": 21, "longest_run": "r²SCAN+U single point (72 atoms, 18 k-points, spin-polarised): 2.1 min on 16 vCPUs (Intel Xeon)", "notes_on_the_results": {"notes": ["At 100 K these wavevectors give 3.5, which may be far off, since they stand poorly for the lowest modes."]}}]}, "without_a_value": [{"methods": ["quasi-harmonic phonons in a learned potential (potential: PET-MAD)"], "why": "Our set-up doesn't run it: PET-MAD learned from calculations without spin."}, {"methods": ["quasi-harmonic phonons in a learned potential (potential: PET-OMAD)"], "why": "Our set-up doesn't run it: PET-OMAD learned from calculations without spin."}]}